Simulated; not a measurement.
{"formula": "Ti5Ge3", "space_group": "P6_3/mcm", "property": "formation and cohesive energy", "units": {"formation energy": "eV per atom", "cohesive energy": "eV per atom"}, "notes": ["A measured enthalpy of formation is usually for about 298 K, and from the elements in their standard states. It includes zero-point motion and the heat that the compound and its elements take up from 0 K, which a calculated formation energy leaves out.", "The measured volume is a single paper's, mostly at room temperature, and other papers' can differ from it by 1 or 2%.", "The starting structure is a measured one from the Crystallography Open Database, with 16 atoms in the primitive cell.", "Each ground state has the lowest of a few collinear magnetic orders, which needn't be the real crystal's.", "A method without structure_from relaxed the crystal itself. Its time sums all of its runs on this crystal, with any search of magnetic orders. A method with structure_from starts from that ground state, whose runs its time leaves out, and so does one with relaxed_again_from, which then relaxes the crystal by its own method. Runs on elements and free atoms, which many crystals share, are mostly left out too. Machines differ, so like runs' times can differ severalfold. K-points are counted before symmetry."], "measured": [{"quantity": "enthalpy of formation", "value": -0.723, "conditions": "give or take 0.052, by the third law with an estimated entropy, at 298 K, by Knudsen effusion mass spectrometry, taken here to be of the form with space group P6_3/mcm", "source": "Zarembo et al., Journal of Alloys and Compounds, 2000"}, {"quantity": "cohesive energy", "value": 5.23, "conditions": "as an enthalpy, which we made from the first enthalpy of formation above and the elements' measured enthalpies of atomisation at 298 K", "source": "for the elements, Cox et al., CODATA Key Values for Thermodynamics, 1989", "remark": "Vibrations, and the free atoms' spin–orbit coupling, usually put such a value below the cohesive energy that is calculated without them, most of all with light or with heavy elements."}], "calculated": {"learned potentials": [{"method": "MACE-MPA-0 (a learned potential that was trained on PBE), at its own relaxed structure and not DFT's", "program": "UPET 0.3.1; MACE 0.3.16; ASE 3.30", "values": {"formation energy": -0.7}, "minus_measured": {"formation energy": 0.023}, "vCPU_hours": 0.38, "longest_run": "The learned potentials MACE-MPA-0, PET-MAD, PET-OMat and PET-OMATPES, relaxation in each (36 atoms): 55 s on 4 vCPUs (AMD EPYC)", "time_is_shared_with": ["PET-MAD", "PET-OMATPES", "PET-OMat"]}, {"method": "PET-MAD (a learned potential that was trained on r²SCAN), at its own relaxed structure and not DFT's", "program": "UPET 0.3.1; MACE 0.3.16; ASE 3.30", "values": {"formation energy": -0.759}, "minus_measured": {"formation energy": -0.036}, "vCPU_hours": 0.38, "longest_run": "The learned potentials MACE-MPA-0, PET-MAD, PET-OMat and PET-OMATPES, relaxation in each (36 atoms): 55 s on 4 vCPUs (AMD EPYC)", "time_is_shared_with": ["PET-OMATPES", "PET-OMat", "MACE-MPA-0"]}, {"method": "PET-OMat (a learned potential that was trained on PBE), at its own relaxed structure and not DFT's", "program": "UPET 0.3.1; MACE 0.3.16; ASE 3.30", "values": {"formation energy": -0.701}, "minus_measured": {"formation energy": 0.022}, "vCPU_hours": 0.38, "longest_run": "The learned potentials MACE-MPA-0, PET-MAD, PET-OMat and PET-OMATPES, relaxation in each (36 atoms): 55 s on 4 vCPUs (AMD EPYC)", "time_is_shared_with": ["PET-MAD", "PET-OMATPES", "MACE-MPA-0"]}, {"method": "PET-OMATPES (a learned potential that was trained on r²SCAN), at its own relaxed structure and not DFT's", "program": "UPET 0.3.1; MACE 0.3.16; ASE 3.30", "values": {"formation energy": -0.753}, "minus_measured": {"formation energy": -0.03}, "vCPU_hours": 0.38, "longest_run": "The learned potentials MACE-MPA-0, PET-MAD, PET-OMat and PET-OMATPES, relaxation in each (36 atoms): 55 s on 4 vCPUs (AMD EPYC)", "time_is_shared_with": ["PET-MAD", "PET-OMat", "MACE-MPA-0"]}], "the local density approximation": [{"method": "LDA", "program": "our DFT code", "notes": ["Its PAW files were made for PBE, and in tests two programs' LDA formation energies typically differed by 0.01 eV per atom, and by 0.02 in oxides."], "values": {"formation energy": -0.776}, "minus_measured": {"formation energy": -0.053}, "volume_above_measured_percent": -5.2, "magnetic_order": "none", "vCPU_hours": 0.11, "longest_run": "Our DFT code, LDA relaxation (16 atoms, 175 k-points, 5 steps): 25 s on 4 vCPUs (AMD EPYC)"}], "GGAs": [{"method": "AM05", "program": "VASP 6.6.1", "values": {"formation energy": -0.771}, "minus_measured": {"formation energy": -0.048}, "volume_above_measured_percent": -2.7, "magnetic_order": "none"}, {"method": "BLYP", "program": "our DFT code", "values": {"formation energy": -0.548}, "minus_measured": {"formation energy": 0.175}, "volume_above_measured_percent": 5.2, "magnetic_order": "none", "vCPU_hours": 0.71, "longest_run": "Our DFT code, BLYP single point (16 atoms, 175 k-points, spin-polarised, light settings): 75 s on 4 vCPUs (Intel Xeon)"}, {"method": "PBE", "program": "VASP 6.6.1", "values": {"formation energy": -0.698}, "minus_measured": {"formation energy": 0.025}, "volume_above_measured_percent": 1.1, "magnetic_order": "none"}, {"method": "PBE", "program": "our DFT code", "values": {"formation energy": -0.699}, "minus_measured": {"formation energy": 0.024}, "volume_above_measured_percent": 1.1, "magnetic_order": "none", "vCPU_hours": 0.37, "longest_run": "Our DFT code, PBE single point (16 atoms, 175 k-points, spin-polarised, light settings): 45 s on 4 vCPUs (AMD EPYC)"}, {"method": "PBEsol", "program": "our DFT code", "values": {"formation energy": -0.767}, "minus_measured": {"formation energy": -0.044}, "volume_above_measured_percent": -2.5, "magnetic_order": "none", "vCPU_hours": 0.28, "longest_run": "Our DFT code, PBEsol single point (16 atoms, 490 k-points): 72 s on 4 vCPUs (Intel Xeon)"}, {"method": "PBEsol", "program": "VASP 6.6.1", "values": {"formation energy": -0.765}, "minus_measured": {"formation energy": -0.042}, "volume_above_measured_percent": -2.5, "magnetic_order": "none"}, {"method": "revPBE", "program": "our DFT code", "values": {"formation energy": -0.676}, "minus_measured": {"formation energy": 0.047}, "volume_above_measured_percent": 2.9, "magnetic_order": "none", "vCPU_hours": 0.53, "longest_run": "Our DFT code, revPBE single point (16 atoms, 175 k-points, spin-polarised, light settings): 45 s on 4 vCPUs (AMD EPYC)"}, {"method": "RPBE", "program": "our DFT code", "values": {"formation energy": -0.667}, "minus_measured": {"formation energy": 0.056}, "volume_above_measured_percent": 3.6, "magnetic_order": "none", "vCPU_hours": 0.43, "longest_run": "Our DFT code, RPBE single point (16 atoms, 175 k-points, spin-polarised, light settings): 29 s on 4 vCPUs (AMD EPYC)"}], "GGAs with dispersion forces": [{"method": "BEEF-vdW", "program": "VASP 6.6.1", "values": {"formation energy": -0.658}, "minus_measured": {"formation energy": 0.065}, "volume_above_measured_percent": 1.1, "magnetic_order": "none"}, {"method": "optB86b-vdW", "program": "VASP 6.6.1", "values": {"formation energy": -0.726}, "minus_measured": {"formation energy": -0.003}, "volume_above_measured_percent": -1.1, "magnetic_order": "none"}, {"method": "optB88-vdW", "program": "VASP 6.6.1", "values": {"formation energy": -0.682}, "minus_measured": {"formation energy": 0.041}, "volume_above_measured_percent": 0.4, "magnetic_order": "none"}, {"method": "PBE+D3", "program": "our DFT code", "values": {"formation energy": -0.759}, "minus_measured": {"formation energy": -0.036}, "volume_above_measured_percent": -3.2, "magnetic_order": "none", "vCPU_hours": 0.12, "longest_run": "Our DFT code, PBE+D3 relaxation (16 atoms, 175 k-points, 6 steps): 22 s on 4 vCPUs (AMD EPYC)"}, {"method": "rev-vdW-DF2", "program": "VASP 6.6.1", "values": {"formation energy": -0.712}, "minus_measured": {"formation energy": 0.011}, "volume_above_measured_percent": -0.8, "magnetic_order": "none"}, {"method": "revPBE+D3", "program": "our DFT code", "values": {"formation energy": -0.796}, "minus_measured": {"formation energy": -0.073}, "volume_above_measured_percent": -5.3, "magnetic_order": "none", "vCPU_hours": 0.27, "longest_run": "Our DFT code, revPBE+D3 single point (16 atoms, 490 k-points): 72 s on 4 vCPUs (Intel Xeon)"}, {"method": "rVV10", "program": "VASP 6.6.1", "values": {"formation energy": -0.614}, "minus_measured": {"formation energy": 0.109}, "volume_above_measured_percent": 2.0, "magnetic_order": "none"}, {"method": "vdW-DF-cx", "program": "VASP 6.6.1", "values": {"formation energy": -0.759}, "minus_measured": {"formation energy": -0.036}, "volume_above_measured_percent": -2.1, "magnetic_order": "none"}, {"method": "vdW-DF2", "program": "VASP 6.6.1", "values": {"formation energy": -0.462}, "minus_measured": {"formation energy": 0.261}, "volume_above_measured_percent": 6.9, "magnetic_order": "none"}, {"method": "vdW-DF3-opt2", "program": "VASP 6.6.1", "values": {"formation energy": -0.716}, "minus_measured": {"formation energy": 0.007}, "volume_above_measured_percent": -1.1, "magnetic_order": "none"}, {"method": "BEEF-vdW, with its ensemble's spread", "program": "VASP 6.6.1", "relaxed_again_from": "r²SCAN", "uncertainty_of_the_calculation": {"formation energy": 0.12}, "values": {"formation energy": -0.658}, "minus_measured": {"formation energy": 0.065}}], "meta-GGAs": [{"method": "LAK", "program": "VASP 6.6.1", "values": {"formation energy": -0.668}, "minus_measured": {"formation energy": 0.055}, "volume_above_measured_percent": 2.4, "magnetic_order": "none", "notes_on_the_results": {"notes": ["Its formation energy is from ω-Ti (space group P6/mmm, ferrimagnetic in LAK, unlike the real metal; LAK puts this form 16 meV per atom lower than hcp Ti) and Ge (space group Fd-3m)."]}}, {"method": "MS2", "program": "VASP 6.6.1", "values": {"formation energy": -0.776}, "minus_measured": {"formation energy": -0.053}, "volume_above_measured_percent": -1.7, "magnetic_order": "none"}, {"method": "OFR2", "program": "VASP 6.6.1", "notes": ["In our tests this functional took one or more elements, which it isn't run on, to energies that seem too low by over 0.1 eV per atom. A compound could do the same."], "values": {"formation energy": -0.733}, "minus_measured": {"formation energy": -0.01}, "volume_above_measured_percent": -1.8, "magnetic_order": "none"}, {"method": "revTPSS", "program": "VASP 6.6.1", "notes": ["In our tests this functional took one or more elements, which it isn't run on, to energies that seem too low by over 0.1 eV per atom. A compound could do the same."], "values": {"formation energy": -0.82}, "minus_measured": {"formation energy": -0.097}, "volume_above_measured_percent": -2.1, "magnetic_order": "none"}, {"method": "r²SCAN", "program": "our DFT code", "notes": ["Its formation energy is from ω-Ti (space group P6/mmm, lower in r²SCAN than its usual form) and Ge (space group Fd-3m)."], "values": {"formation energy": -0.75, "cohesive energy": 5.13}, "minus_measured": {"formation energy": -0.027, "cohesive energy": -0.1}, "volume_above_measured_percent": -0.2, "magnetic_order": "none", "vCPU_hours": 0.75, "longest_run": "Our DFT code, r²SCAN single point (32 atoms, 100 k-points, spin-polarised, light settings): 50 s on 16 vCPUs (AMD EPYC)"}, {"method": "r²SCAN", "program": "VASP 6.6.1", "notes": ["Its formation energy is from ω-Ti (space group P6/mmm, lower in r²SCAN than its usual form) and Ge (space group Fd-3m)."], "values": {"formation energy": -0.753, "cohesive energy": 5.12}, "minus_measured": {"formation energy": -0.03, "cohesive energy": -0.11}, "volume_above_measured_percent": -0.2, "magnetic_order": "none"}, {"method": "r²SCAN", "program": "ABINIT 10.8.3", "notes": ["Its formation energy is from ω-Ti (space group P6/mmm, lower in r²SCAN than its usual form) and Ge (space group Fd-3m)."], "values": {"formation energy": -0.748}, "minus_measured": {"formation energy": -0.025}, "volume_above_measured_percent": 0.5, "magnetic_order": "none"}, {"method": "r²SCAN+D3", "program": "our DFT code", "values": {"formation energy": -0.779}, "minus_measured": {"formation energy": -0.056}, "volume_above_measured_percent": -2.1, "magnetic_order": "none", "vCPU_hours": 1.0, "longest_run": "Our DFT code, r²SCAN+D3 single point (32 atoms, 100 k-points, spin-polarised, light settings): 68 s on 16 vCPUs (Intel Xeon)"}, {"method": "r²SCAN+D4", "program": "our DFT code", "values": {"formation energy": -0.766}, "minus_measured": {"formation energy": -0.043}, "volume_above_measured_percent": -0.9, "magnetic_order": "none", "vCPU_hours": 0.82, "longest_run": "Our DFT code, r²SCAN+D4 single point (16 atoms, 175 k-points, spin-polarised, light settings): 66 s on 4 vCPUs (Intel Xeon)"}, {"method": "r²SCAN+rVV10", "program": "our DFT code", "values": {"formation energy": -0.774, "cohesive energy": 5.37}, "minus_measured": {"formation energy": -0.051, "cohesive energy": 0.14}, "volume_above_measured_percent": -1.0, "magnetic_order": "none", "vCPU_hours": 0.96, "longest_run": "Our DFT code, r²SCAN+rVV10 single point (32 atoms, 100 k-points, spin-polarised, light settings): 64 s on 16 vCPUs (Intel Xeon)", "notes_on_the_results": {"notes": ["Its formation energy is from ω-Ti (space group P6/mmm, lower in r²SCAN+rVV10 than its usual form) and Ge (space group Fd-3m)."]}}, {"method": "r²SCAN-L", "program": "VASP 6.6.1", "notes": ["In our tests this functional took one or more elements, which it isn't run on, to energies that seem too low by over 0.1 eV per atom. A compound could do the same."], "values": {"formation energy": -0.68}, "minus_measured": {"formation energy": 0.043}, "volume_above_measured_percent": -0.1, "magnetic_order": "none"}, {"method": "SCAN", "program": "VASP 6.6.1", "values": {"formation energy": -0.78}, "minus_measured": {"formation energy": -0.057}, "volume_above_measured_percent": -1.4, "magnetic_order": "none", "notes_on_the_results": {"notes": ["Its formation energy is from ω-Ti (space group P6/mmm, ferrimagnetic in SCAN, unlike the real metal; SCAN puts this form 27 meV per atom lower than hcp Ti) and Ge (space group Fd-3m)."]}}], "hybrid functionals": [{"method": "HSE06", "program": "our DFT code", "values": {"formation energy": -0.755}, "minus_measured": {"formation energy": -0.032}, "volume_above_measured_percent": -1.5, "magnetic_order": "none", "vCPU_hours": 4.2, "longest_run": "Our DFT code, HSE06 relaxation (16 atoms, 80 k-points, 4 steps): 3.1 min on 16 vCPUs (AMD EPYC)", "notes_on_the_results": {"notes": ["Its formation energy is from ω-Ti (space group P6/mmm, ferrimagnetic in the lowest state that our search found in HSE06, unlike the real metal; HSE06 puts this form 38 meV per atom lower than hcp Ti) and Ge (space group Fd-3m)."]}}, {"method": "HSE06", "program": "VASP 6.6.1", "values": {"formation energy": -0.748}, "minus_measured": {"formation energy": -0.025}, "volume_above_measured_percent": -1.1, "magnetic_order": "ferromagnetic", "notes_on_the_results": {"notes": ["Its formation energy is from ω-Ti (space group P6/mmm, antiferromagnetic in the lowest state that our search found in HSE06, unlike the real metal; HSE06 puts this form 54 meV per atom lower than hcp Ti) and Ge (space group Fd-3m)."]}}, {"method": "HSE06+D3", "program": "our DFT code", "values": {"formation energy": -0.849}, "minus_measured": {"formation energy": -0.126}, "volume_above_measured_percent": -6.6, "magnetic_order": "none", "vCPU_hours": 6.0, "longest_run": "Our DFT code, HSE06+D3 relaxation (16 atoms, 80 k-points, 6 steps): 8.7 min on 16 vCPUs (Intel Xeon)", "notes_on_the_results": {"notes": ["Its formation energy is from ω-Ti (space group P6/mmm, ferrimagnetic in the lowest state that our search found in HSE06+D3, unlike the real metal; HSE06+D3 puts this form 37 meV per atom lower than hcp Ti) and Ge (space group Fd-3m)."]}}, {"method": "HSEsol", "program": "our DFT code", "values": {"formation energy": -0.808}, "minus_measured": {"formation energy": -0.085}, "volume_above_measured_percent": -3.8, "magnetic_order": "none", "vCPU_hours": 3.9, "longest_run": "Our DFT code, HSEsol relaxation (16 atoms, 80 k-points, 5 steps): 3.7 min on 16 vCPUs (AMD EPYC)", "notes_on_the_results": {"notes": ["Its formation energy is from ω-Ti (space group P6/mmm, ferrimagnetic in the lowest state that our search found in HSEsol, unlike the real metal; HSEsol puts this form 27 meV per atom lower than hcp Ti) and Ge (space group Fd-3m)."]}}, {"method": "r²SCAN0", "program": "our DFT code", "values": {"formation energy": -0.757}, "minus_measured": {"formation energy": -0.034}, "volume_above_measured_percent": -1.7, "magnetic_order": "ferromagnetic", "vCPU_hours": 21, "longest_run": "Our DFT code, r²SCAN0 relaxation (16 atoms, 80 k-points, spin-polarised, 5 steps): 20 min on 32 vCPUs (Intel Xeon)", "notes_on_the_results": {"notes": ["Its formation energy is from ω-Ti (space group P6/mmm, ferrimagnetic in the lowest state that our search found in r²SCAN0, unlike the real metal; r²SCAN0 puts this form 99 meV per atom lower than hcp Ti) and Ge (space group Fd-3m)."]}}, {"method": "r²SCANh", "program": "our DFT code", "values": {"formation energy": -0.758}, "minus_measured": {"formation energy": -0.035}, "volume_above_measured_percent": -1.2, "magnetic_order": "none", "vCPU_hours": 5.5, "longest_run": "Our DFT code, r²SCANh relaxation (16 atoms, 80 k-points, 4 steps): 6.4 min on 16 vCPUs (Intel Xeon)", "notes_on_the_results": {"notes": ["Its formation energy is from ω-Ti (space group P6/mmm, ferrimagnetic in the lowest state that our search found in r²SCANh, unlike the real metal; r²SCANh puts this form 41 meV per atom lower than hcp Ti) and Ge (space group Fd-3m)."]}}], "the RPA": [{"method": "RPA", "program": "VASP 6.6.1", "structure_from": "r²SCAN", "qualified_as": {"formation energy": "from hcp Ti"}, "uncertainty_of_the_calculation": {"formation energy": 0.04, "cohesive energy": 0.38}, "notes": ["The RPA's orbitals, r²SCAN's and not PBEsol's, were chosen here partly because they matched measured energies and volumes slightly better, in tests that may have included this crystal."], "values": {"formation energy": -0.72, "cohesive energy": 5.04}, "minus_measured": {"formation energy": 0.0, "cohesive energy": -0.19}}]}, "without_a_value": [{"methods": ["AFQMC on cohesion, on r²SCAN in our DFT code"], "why": "Our set-up doesn't run it: As it's set up here, AFQMC walks closed shells at one k-point, so it takes only an insulator without moments, and this crystal isn't one."}, {"methods": ["diffusion Monte Carlo on cohesion, on r²SCAN in our DFT code"], "why": "Our set-up doesn't run it: As it's set up here, diffusion Monte Carlo takes only an insulator without moments, and this crystal isn't one."}]}